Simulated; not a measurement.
{"formula": "Co2FeGe", "space_group": "Fm-3m", "property": "magnetic order and moments", "units": {"net spin moment": "μB per formula unit"}, "notes": ["A real order can be non-collinear, or repeat over a longer distance than any of the few arrangements that are calculated.", "A measured moment includes the orbital part, which a calculation without spin–orbit coupling leaves out.", "A ground state's magnetic order is among collinear orders.", "A ground state's net spin moment is of the spins alone.", "A hybrid's magnetic order is among a few collinear orders from r²SCAN's search.", "The starting structure is a calculated one from the Materials Project, with 4 atoms in the primitive cell.", "Each ground state has the lowest of a few collinear magnetic orders, which needn't be the real crystal's.", "A method without structure_from relaxed the crystal itself. Its time sums all of its runs on this crystal, with any search of magnetic orders. A method with structure_from starts from that ground state, whose runs its time leaves out, and so does one with relaxed_again_from, which then relaxes the crystal by its own method. Runs on elements and free atoms, which many crystals share, are mostly left out too. Machines differ, so like runs' times can differ severalfold. K-points are counted before symmetry."], "measured": [{"quantity": "magnetic order", "value": "ferromagnetic", "conditions": "by SQUID magnetometry, on a polycrystalline film", "source": "Vovk et al., Nanomaterials, 2021"}, {"quantity": "net moment", "value": 5.74, "source": "quoted by Uvarov et al., arXiv:1208.2193, 2012"}], "calculated": {"the local density approximation": [{"method": "LDA", "program": "our DFT code", "values": {"magnetic order": "ferromagnetic", "net spin moment": 4.99}, "minus_measured": {"net spin moment": -0.75}, "vCPU_hours": 0.39, "longest_run": "Our DFT code, LDA relaxation (16 atoms, 210 k-points, spin-polarised, 9 steps): 21 s on 16 vCPUs (Intel Xeon)"}], "GGAs": [{"method": "AM05", "program": "VASP 6.6.1", "values": {"magnetic order": "ferromagnetic", "net spin moment": 5.36}, "minus_measured": {"net spin moment": -0.38}}, {"method": "BLYP", "program": "our DFT code", "values": {"magnetic order": "ferromagnetic", "net spin moment": 5.65}, "minus_measured": {"net spin moment": -0.09}, "vCPU_hours": 0.39, "longest_run": "Our DFT code, BLYP single point (4 atoms, 9×9×9 k-mesh, spin-polarised, light settings): 28 s on 4 vCPUs (Intel Xeon)"}, {"method": "PBE", "program": "VASP 6.6.1", "values": {"magnetic order": "ferromagnetic", "net spin moment": 5.66}, "minus_measured": {"net spin moment": -0.08}}, {"method": "PBE", "program": "our DFT code", "values": {"magnetic order": "ferromagnetic", "net spin moment": 5.63}, "minus_measured": {"net spin moment": -0.11}, "vCPU_hours": 0.33, "longest_run": "Our DFT code, PBE relaxation (16 atoms, 210 k-points, spin-polarised, 8 steps): 16 s on 16 vCPUs (AMD EPYC)"}, {"method": "PBEsol", "program": "our DFT code", "values": {"magnetic order": "ferromagnetic", "net spin moment": 5.45}, "minus_measured": {"net spin moment": -0.29}, "vCPU_hours": 0.32, "longest_run": "Our DFT code, PBEsol single point (8 atoms, 512 k-points, spin-polarised, light settings): 31 s on 4 vCPUs (Intel Xeon)"}, {"method": "PBEsol", "program": "VASP 6.6.1", "values": {"magnetic order": "ferromagnetic", "net spin moment": 5.41}, "minus_measured": {"net spin moment": -0.33}}, {"method": "revPBE", "program": "our DFT code", "values": {"magnetic order": "ferromagnetic", "net spin moment": 5.75}, "minus_measured": {"net spin moment": 0.01}, "vCPU_hours": 0.3, "longest_run": "Our DFT code, revPBE single point (16 atoms, 216 k-points, spin-polarised, light settings): 18 s on 4 vCPUs (Intel Xeon)"}, {"method": "RPBE", "program": "our DFT code", "values": {"magnetic order": "ferromagnetic", "net spin moment": 5.79}, "minus_measured": {"net spin moment": 0.05}, "vCPU_hours": 0.39, "longest_run": "Our DFT code, RPBE single point (8 atoms, 432 k-points, spin-polarised, light settings): 39 s on 4 vCPUs (AMD EPYC)"}], "GGAs with dispersion forces": [{"method": "BEEF-vdW", "program": "VASP 6.6.1", "values": {"magnetic order": "ferromagnetic", "net spin moment": 5.81}, "minus_measured": {"net spin moment": 0.07}}, {"method": "optB86b-vdW", "program": "VASP 6.6.1", "values": {"magnetic order": "ferromagnetic", "net spin moment": 5.52}, "minus_measured": {"net spin moment": -0.22}}, {"method": "optB88-vdW", "program": "VASP 6.6.1", "values": {"magnetic order": "ferromagnetic", "net spin moment": 5.55}, "minus_measured": {"net spin moment": -0.19}}, {"method": "PBE+D3", "program": "our DFT code", "values": {"magnetic order": "ferromagnetic", "net spin moment": 5.55}, "minus_measured": {"net spin moment": -0.19}, "vCPU_hours": 0.29, "longest_run": "Our DFT code, PBE+D3 single point (8 atoms, 432 k-points, spin-polarised, light settings): 25 s on 4 vCPUs (Intel Xeon)"}, {"method": "rev-vdW-DF2", "program": "VASP 6.6.1", "values": {"magnetic order": "ferromagnetic", "net spin moment": 5.5}, "minus_measured": {"net spin moment": -0.24}}, {"method": "revPBE+D3", "program": "our DFT code", "values": {"magnetic order": "ferromagnetic", "net spin moment": 5.56}, "minus_measured": {"net spin moment": -0.18}, "vCPU_hours": 0.34, "longest_run": "Our DFT code, revPBE+D3 single point (16 atoms, 256 k-points, spin-polarised, light settings): 24 s on 4 vCPUs (Intel Xeon)"}, {"method": "rVV10", "program": "VASP 6.6.1", "values": {"magnetic order": "ferromagnetic", "net spin moment": 5.58}, "minus_measured": {"net spin moment": -0.16}}, {"method": "vdW-DF-cx", "program": "VASP 6.6.1", "values": {"magnetic order": "ferromagnetic", "net spin moment": 5.47}, "minus_measured": {"net spin moment": -0.27}}, {"method": "vdW-DF2", "program": "VASP 6.6.1", "values": {"magnetic order": "ferromagnetic", "net spin moment": 5.72}, "minus_measured": {"net spin moment": -0.02}}, {"method": "vdW-DF3-opt2", "program": "VASP 6.6.1", "values": {"magnetic order": "ferromagnetic", "net spin moment": 5.47}, "minus_measured": {"net spin moment": -0.27}}], "meta-GGAs": [{"method": "LAK", "program": "VASP 6.6.1", "values": {"magnetic order": "ferromagnetic", "net spin moment": 6.0}, "minus_measured": {"net spin moment": 0.26}}, {"method": "MS2", "program": "VASP 6.6.1", "notes": ["In our tests on magnetic metals, MS2's runs in VASP on one structure settled in states up to 0.17 eV per atom apart."], "values": {"magnetic order": "ferromagnetic", "net spin moment": 5.97}, "minus_measured": {"net spin moment": 0.23}}, {"method": "OFR2", "program": "VASP 6.6.1", "values": {"magnetic order": "ferromagnetic", "net spin moment": 5.83}, "minus_measured": {"net spin moment": 0.09}}, {"method": "revTPSS", "program": "VASP 6.6.1", "values": {"magnetic order": "ferromagnetic", "net spin moment": 5.76}, "minus_measured": {"net spin moment": 0.02}}, {"method": "r²SCAN", "program": "our DFT code", "values": {"magnetic order": "ferromagnetic", "net spin moment": 6.0}, "minus_measured": {"net spin moment": 0.26}, "vCPU_hours": 0.74, "H100_GPU_hours": 0.0013, "longest_run": "Our DFT code, r²SCAN single point (8 atoms, 432 k-points, spin-polarised, light settings): 4.7 min on 4 vCPUs (Intel Xeon)"}, {"method": "r²SCAN", "program": "VASP 6.6.1", "values": {"magnetic order": "ferromagnetic", "net spin moment": 6.0}, "minus_measured": {"net spin moment": 0.26}}, {"method": "r²SCAN", "program": "ABINIT 10.8.3", "values": {"magnetic order": "ferromagnetic", "net spin moment": 6.0}, "minus_measured": {"net spin moment": 0.26}}, {"method": "r²SCAN+D3", "program": "our DFT code", "values": {"magnetic order": "ferromagnetic", "net spin moment": 6.0}, "minus_measured": {"net spin moment": 0.26}, "vCPU_hours": 0.75, "longest_run": "Our DFT code, r²SCAN+D3 single point (8 atoms, 432 k-points, spin-polarised, light settings): 1.9 min on 4 vCPUs (AMD EPYC)"}, {"method": "r²SCAN+D4", "program": "our DFT code", "values": {"magnetic order": "ferromagnetic", "net spin moment": 6.0}, "minus_measured": {"net spin moment": 0.26}, "vCPU_hours": 0.56, "longest_run": "Our DFT code, r²SCAN+D4 single point (8 atoms, 432 k-points, spin-polarised, light settings): 1.8 min on 4 vCPUs (AMD EPYC)"}, {"method": "r²SCAN+rVV10", "program": "our DFT code", "values": {"magnetic order": "ferromagnetic", "net spin moment": 6.0}, "minus_measured": {"net spin moment": 0.26}, "vCPU_hours": 0.58, "longest_run": "Our DFT code, r²SCAN+rVV10 single point (8 atoms, 432 k-points, spin-polarised, light settings): 65 s on 4 vCPUs (AMD EPYC)"}], "hybrid functionals": [{"method": "B3LYP", "program": "our DFT code", "notes": ["In a magnetic alloy or element, B3LYP has several states of the d orbitals, and one of lower symmetry may lie below this one. In our tests in HSE06 one did in four of eight such metals, by 0.04 to 0.21 eV per atom. Opposed spins can themselves lower the symmetry and reach such a state, so the difference between the two orders may be off by as much."], "values": {"magnetic order": "ferromagnetic", "net spin moment": 6.0}, "minus_measured": {"net spin moment": 0.26}, "vCPU_hours": 8.8, "H100_GPU_hours": 0.0013, "longest_run": "Our DFT code, B3LYP relaxation (8 atoms, 256 k-points, spin-polarised, 6 steps): 11 min on 16 vCPUs (AMD EPYC)"}, {"method": "HSE06", "program": "our DFT code", "notes": ["In a magnetic alloy or element, HSE06 has several states of the d orbitals, and one of lower symmetry may lie below this one. In our tests in HSE06 one did in four of eight such metals, by 0.04 to 0.21 eV per atom. Opposed spins can themselves lower the symmetry and reach such a state, so the difference between the two orders may be off by as much."], "values": {"magnetic order": "ferromagnetic", "net spin moment": 6.0}, "minus_measured": {"net spin moment": 0.26}, "vCPU_hours": 4.8, "H100_GPU_hours": 0.0013, "longest_run": "Our DFT code, HSE06 relaxation (8 atoms, 256 k-points, spin-polarised, 5 steps): 7.3 min on 16 vCPUs (AMD EPYC)"}, {"method": "HSE06+D3", "program": "our DFT code", "notes": ["In a magnetic alloy or element, HSE06+D3 has several states of the d orbitals, and one of lower symmetry may lie below this one. In our tests in HSE06 one did in four of eight such metals, by 0.04 to 0.21 eV per atom. Opposed spins can themselves lower the symmetry and reach such a state, so the difference between the two orders may be off by as much."], "values": {"magnetic order": "ferromagnetic", "net spin moment": 6.0}, "minus_measured": {"net spin moment": 0.26}, "vCPU_hours": 3.9, "longest_run": "Our DFT code, HSE06+D3 relaxation (8 atoms, 256 k-points, spin-polarised, 4 steps): 4.5 min on 16 vCPUs (AMD EPYC)"}, {"method": "HSEsol", "program": "our DFT code", "notes": ["In a magnetic alloy or element, HSEsol has several states of the d orbitals, and one of lower symmetry may lie below this one. In our tests in HSE06 one did in four of eight such metals, by 0.04 to 0.21 eV per atom. Opposed spins can themselves lower the symmetry and reach such a state, so the difference between the two orders may be off by as much."], "values": {"magnetic order": "ferromagnetic", "net spin moment": 6.0}, "minus_measured": {"net spin moment": 0.26}, "vCPU_hours": 5.1, "H100_GPU_hours": 0.0013, "longest_run": "Our DFT code, HSEsol relaxation (8 atoms, 256 k-points, spin-polarised, 4 steps): 6.2 min on 16 vCPUs (AMD EPYC)"}, {"method": "PBE0", "program": "our DFT code", "notes": ["In a magnetic alloy or element, PBE0 has several states of the d orbitals, and one of lower symmetry may lie below this one. In our tests in HSE06 one did in four of eight such metals, by 0.04 to 0.21 eV per atom. Opposed spins can themselves lower the symmetry and reach such a state, so the difference between the two orders may be off by as much."], "values": {"magnetic order": "ferromagnetic", "net spin moment": 6.0}, "minus_measured": {"net spin moment": 0.26}, "vCPU_hours": 7.8, "H100_GPU_hours": 0.0013, "longest_run": "Our DFT code, PBE0 relaxation (8 atoms, 256 k-points, spin-polarised, 5 steps): 11 min on 16 vCPUs (AMD EPYC)"}, {"method": "r²SCAN0", "program": "our DFT code", "notes": ["In a magnetic alloy or element, r²SCAN0 has several states of the d orbitals, and one of lower symmetry may lie below this one. In our tests in HSE06 one did in four of eight such metals, by 0.04 to 0.21 eV per atom. Opposed spins can themselves lower the symmetry and reach such a state, so the difference between the two orders may be off by as much."], "values": {"magnetic order": "ferromagnetic", "net spin moment": 6.0}, "minus_measured": {"net spin moment": 0.26}, "vCPU_hours": 9.4, "H100_GPU_hours": 0.0013, "longest_run": "Our DFT code, r²SCAN0 relaxation (8 atoms, 256 k-points, spin-polarised, 7 steps): 13 min on 16 vCPUs (AMD EPYC)"}, {"method": "r²SCANh", "program": "our DFT code", "notes": ["In a magnetic alloy or element, r²SCANh has several states of the d orbitals, and one of lower symmetry may lie below this one. In our tests in HSE06 one did in four of eight such metals, by 0.04 to 0.21 eV per atom. Opposed spins can themselves lower the symmetry and reach such a state, so the difference between the two orders may be off by as much."], "values": {"magnetic order": "ferromagnetic", "net spin moment": 6.0}, "minus_measured": {"net spin moment": 0.26}, "vCPU_hours": 5.0, "H100_GPU_hours": 0.0013, "longest_run": "Our DFT code, r²SCANh relaxation (8 atoms, 256 k-points, spin-polarised, 4 steps): 8.5 min on 16 vCPUs (Intel Xeon)"}]}, "without_a_value": [{"methods": ["PBE+U in our DFT code"], "why": "Our set-up doesn't run it: PBE+U's Hubbard U and elements' energies were fitted to oxides, and don't hold in an alloy."}, {"methods": ["SCAN in VASP"], "why": "Our set-up doesn't run it."}, {"methods": ["r²SCAN-L in VASP"], "why": "It gave no result. The electrons settled in another state when the bands were calculated."}]}